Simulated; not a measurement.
{"formula": "Y5Sn3", "space_group": "P6_3/mcm", "property": "cell", "units": {"volume": "Å³ per atom", "a": "Å", "c": "Å"}, "notes": ["The measured volume is a single paper's, mostly at room temperature, and other papers' can differ from it by 1 or 2%.", "A calculated cell leaves out zero-point and thermal expansion, unless its method names them.", "The starting structure is a measured one from the Crystallography Open Database, with 16 atoms in the primitive cell.", "Each ground state has the lowest of a few collinear magnetic orders, which needn't be the real crystal's.", "A method without structure_from relaxed the crystal itself. Its time sums all of its runs on this crystal, with any search of magnetic orders. A method with structure_from starts from that ground state, whose runs its time leaves out, and so does one with relaxed_again_from, which then relaxes the crystal by its own method. Runs on elements and free atoms, which many crystals share, are mostly left out too. Machines differ, so like runs' times can differ severalfold. K-points are counted before symmetry."], "measured": [{"quantity": "volume", "value": 28.04, "conditions": "at an unlisted temperature", "source": "Acta Chemica Scandinavica 18, 2394, 1964; COD 1527516"}, {"quantity": "a", "value": 8.902, "conditions": "at an unlisted temperature", "source": "Acta Chemica Scandinavica 18, 2394, 1964; COD 1527516"}, {"quantity": "c", "value": 6.536, "conditions": "at an unlisted temperature", "source": "Acta Chemica Scandinavica 18, 2394, 1964; COD 1527516"}], "calculated": {"learned potentials": [{"method": "MACE-MPA-0 (a learned potential that was trained on PBE), at its own relaxed structure and not DFT's", "program": "UPET 0.3.1; MACE 0.3.16; ASE 3.30", "calculation": "a look by learned potentials", "values": {"volume": 28.65}, "minus_measured": {"volume": 0.61}, "vCPU_hours": 0.3, "longest_run": "The learned potentials MACE-MPA-0, PET-MAD, PET-OMat and PET-OMATPES, relaxation in each (36 atoms): 48 s on 4 vCPUs (AMD EPYC)", "time_is_shared_with": ["PET-OMATPES", "PET-OMat"]}, {"method": "PET-OMat (a learned potential that was trained on PBE), at its own relaxed structure and not DFT's", "program": "UPET 0.3.1; MACE 0.3.16; ASE 3.30", "calculation": "a look by learned potentials", "values": {"volume": 28.59}, "minus_measured": {"volume": 0.55}, "vCPU_hours": 0.3, "longest_run": "The learned potentials MACE-MPA-0, PET-MAD, PET-OMat and PET-OMATPES, relaxation in each (36 atoms): 48 s on 4 vCPUs (AMD EPYC)", "time_is_shared_with": ["PET-OMATPES", "MACE-MPA-0"]}, {"method": "PET-OMATPES (a learned potential that was trained on r²SCAN), at its own relaxed structure and not DFT's", "program": "UPET 0.3.1; MACE 0.3.16; ASE 3.30", "calculation": "a look by learned potentials", "values": {"volume": 28.66}, "minus_measured": {"volume": 0.62}, "vCPU_hours": 0.3, "longest_run": "The learned potentials MACE-MPA-0, PET-MAD, PET-OMat and PET-OMATPES, relaxation in each (36 atoms): 48 s on 4 vCPUs (AMD EPYC)", "time_is_shared_with": ["PET-OMat", "MACE-MPA-0"]}], "the local density approximation": [{"method": "LDA", "program": "our DFT code", "values": {"volume": 26.75, "a": 8.78, "c": 6.411}, "minus_measured": {"volume": -1.29, "a": -0.122, "c": -0.125}, "volume_above_measured_percent": -4.6, "magnetic_order": "none", "vCPU_hours": 0.15, "longest_run": "Our DFT code, LDA single point (16 atoms, 288 k-points): 17 s on 4 vCPUs (AMD EPYC)"}], "GGAs": [{"method": "BLYP", "program": "our DFT code", "values": {"volume": 29.82, "a": 9.06, "c": 6.712}, "minus_measured": {"volume": 1.78, "a": 0.158, "c": 0.176}, "volume_above_measured_percent": 6.4, "magnetic_order": "none", "vCPU_hours": 0.48, "longest_run": "Our DFT code, BLYP single point (32 atoms, 48 k-points, spin-polarised, light settings): 34 s on 16 vCPUs (AMD EPYC)"}, {"method": "PBE", "program": "VASP 6.6.1", "values": {"volume": 28.69, "a": 8.971, "c": 6.585}, "minus_measured": {"volume": 0.65, "a": 0.069, "c": 0.049}, "volume_above_measured_percent": 2.3, "magnetic_order": "none"}, {"method": "PBE", "program": "our DFT code", "values": {"volume": 28.69, "a": 8.974, "c": 6.581}, "minus_measured": {"volume": 0.65, "a": 0.072, "c": 0.045}, "volume_above_measured_percent": 2.3, "magnetic_order": "none", "vCPU_hours": 0.49, "longest_run": "Our DFT code, PBE single point (16 atoms, 96 k-points, spin-polarised, light settings): 45 s on 4 vCPUs (AMD EPYC)"}, {"method": "PBEsol", "program": "our DFT code", "values": {"volume": 27.57, "a": 8.866, "c": 6.479}, "minus_measured": {"volume": -0.47, "a": -0.036, "c": -0.057}, "volume_above_measured_percent": -1.7, "magnetic_order": "none", "vCPU_hours": 0.43, "longest_run": "Our DFT code, PBEsol single point (16 atoms, 96 k-points, spin-polarised, light settings): 29 s on 4 vCPUs (AMD EPYC)"}, {"method": "PBEsol", "program": "VASP 6.6.1", "values": {"volume": 27.57, "a": 8.868, "c": 6.477}, "minus_measured": {"volume": -0.47, "a": -0.034, "c": -0.059}, "volume_above_measured_percent": -1.7, "magnetic_order": "none"}, {"method": "revPBE", "program": "our DFT code", "values": {"volume": 29.27, "a": 9.03, "c": 6.631}, "minus_measured": {"volume": 1.23, "a": 0.128, "c": 0.095}, "volume_above_measured_percent": 4.4, "magnetic_order": "none", "vCPU_hours": 0.54, "longest_run": "Our DFT code, revPBE single point (16 atoms, 96 k-points, spin-polarised, light settings): 46 s on 4 vCPUs (AMD EPYC)"}, {"method": "RPBE", "program": "our DFT code", "values": {"volume": 29.49, "a": 9.052, "c": 6.65}, "minus_measured": {"volume": 1.45, "a": 0.15, "c": 0.114}, "volume_above_measured_percent": 5.2, "magnetic_order": "none", "vCPU_hours": 0.41, "longest_run": "Our DFT code, RPBE single point (16 atoms, 96 k-points, spin-polarised, light settings): 45 s on 4 vCPUs (AMD EPYC)"}], "GGAs with dispersion forces": [{"method": "BEEF-vdW", "program": "VASP 6.6.1", "values": {"volume": 28.74, "a": 8.99, "c": 6.569}, "minus_measured": {"volume": 0.7, "a": 0.088, "c": 0.033}, "volume_above_measured_percent": 2.5, "magnetic_order": "none"}, {"method": "optB86b-vdW", "program": "VASP 6.6.1", "values": {"volume": 27.96, "a": 8.904, "c": 6.516}, "minus_measured": {"volume": -0.08, "a": 0.002, "c": -0.02}, "volume_above_measured_percent": -0.3, "magnetic_order": "none"}, {"method": "PBE+D3", "program": "our DFT code", "values": {"volume": 27.69, "a": 8.885, "c": 6.481}, "minus_measured": {"volume": -0.35, "a": -0.017, "c": -0.055}, "volume_above_measured_percent": -1.2, "magnetic_order": "none", "vCPU_hours": 0.39, "longest_run": "Our DFT code, PBE+D3 single point (16 atoms, 96 k-points, spin-polarised, light settings): 47 s on 4 vCPUs (AMD EPYC)"}, {"method": "rev-vdW-DF2", "program": "VASP 6.6.1", "values": {"volume": 28.04, "a": 8.91, "c": 6.526}, "minus_measured": {"volume": 0.0, "a": 0.008, "c": -0.01}, "volume_above_measured_percent": 0.0, "magnetic_order": "none"}, {"method": "revPBE+D3", "program": "our DFT code", "values": {"volume": 27.43, "a": 8.866, "c": 6.447}, "minus_measured": {"volume": -0.61, "a": -0.036, "c": -0.089}, "volume_above_measured_percent": -2.2, "magnetic_order": "none", "vCPU_hours": 0.57, "longest_run": "Our DFT code, revPBE+D3 single point (32 atoms, 48 k-points, spin-polarised, light settings): 38 s on 16 vCPUs (Intel Xeon)"}, {"method": "rVV10", "program": "VASP 6.6.1", "values": {"volume": 28.91, "a": 9.005, "c": 6.586}, "minus_measured": {"volume": 0.87, "a": 0.103, "c": 0.05}, "volume_above_measured_percent": 3.1, "magnetic_order": "none"}, {"method": "vdW-DF-cx", "program": "VASP 6.6.1", "values": {"volume": 27.64, "a": 8.875, "c": 6.484}, "minus_measured": {"volume": -0.4, "a": -0.027, "c": -0.052}, "volume_above_measured_percent": -1.4, "magnetic_order": "none"}, {"method": "vdW-DF2", "program": "VASP 6.6.1", "values": {"volume": 30.24, "a": 9.117, "c": 6.721}, "minus_measured": {"volume": 2.2, "a": 0.215, "c": 0.185}, "volume_above_measured_percent": 7.9, "magnetic_order": "none"}, {"method": "vdW-DF3-opt2", "program": "VASP 6.6.1", "values": {"volume": 27.93, "a": 8.899, "c": 6.515}, "minus_measured": {"volume": -0.11, "a": -0.003, "c": -0.021}, "volume_above_measured_percent": -0.4, "magnetic_order": "none"}], "meta-GGAs": [{"method": "LAK", "program": "VASP 6.6.1", "values": {"volume": 29.68, "a": 9.074, "c": 6.661}, "minus_measured": {"volume": 1.64, "a": 0.172, "c": 0.125}, "volume_above_measured_percent": 5.9, "magnetic_order": "none"}, {"method": "MS2", "program": "VASP 6.6.1", "values": {"volume": 29.45, "a": 9.048, "c": 6.645}, "minus_measured": {"volume": 1.41, "a": 0.146, "c": 0.109}, "volume_above_measured_percent": 5.0, "magnetic_order": "none"}, {"method": "r²SCAN", "program": "our DFT code", "values": {"volume": 28.64, "a": 8.956, "c": 6.595}, "minus_measured": {"volume": 0.6, "a": 0.054, "c": 0.059}, "volume_above_measured_percent": 2.1, "magnetic_order": "ferromagnetic, undecided", "vCPU_hours": 1.5, "longest_run": "Our DFT code, r²SCAN single point (16 atoms, 96 k-points, spin-polarised, light settings): 2.2 min on 4 vCPUs (AMD EPYC)"}, {"method": "r²SCAN", "program": "VASP 6.6.1", "values": {"volume": 28.67, "a": 8.96, "c": 6.599}, "minus_measured": {"volume": 0.63, "a": 0.058, "c": 0.063}, "volume_above_measured_percent": 2.3, "magnetic_order": "ferromagnetic, undecided"}, {"method": "r²SCAN", "program": "ABINIT 10.8.3", "values": {"volume": 28.66, "a": 8.958, "c": 6.6}, "minus_measured": {"volume": 0.62, "a": 0.056, "c": 0.064}, "volume_above_measured_percent": 2.2, "magnetic_order": "ferromagnetic, undecided"}, {"method": "r²SCAN+D3", "program": "our DFT code", "values": {"volume": 28.18, "a": 8.918, "c": 6.547}, "minus_measured": {"volume": 0.14, "a": 0.016, "c": 0.011}, "volume_above_measured_percent": 0.5, "magnetic_order": "none", "vCPU_hours": 1.9, "longest_run": "Our DFT code, r²SCAN+D3 single point (32 atoms, 48 k-points, spin-polarised, light settings): 2.3 min on 16 vCPUs (AMD EPYC)"}, {"method": "r²SCAN+D4", "program": "our DFT code", "values": {"volume": 28.4, "a": 8.936, "c": 6.569}, "minus_measured": {"volume": 0.36, "a": 0.034, "c": 0.033}, "volume_above_measured_percent": 1.3, "magnetic_order": "ferromagnetic, undecided", "vCPU_hours": 2.5, "longest_run": "Our DFT code, r²SCAN+D4 single point (32 atoms, 48 k-points, spin-polarised, light settings): 5.3 min on 16 vCPUs (AMD EPYC)"}, {"method": "r²SCAN+rVV10", "program": "our DFT code", "values": {"volume": 28.3, "a": 8.93, "c": 6.558}, "minus_measured": {"volume": 0.26, "a": 0.028, "c": 0.022}, "volume_above_measured_percent": 1.0, "magnetic_order": "ferromagnetic, undecided", "vCPU_hours": 2.8, "longest_run": "Our DFT code, r²SCAN+rVV10 single point (32 atoms, 48 k-points, spin-polarised, light settings): 3.2 min on 16 vCPUs (AMD EPYC)"}], "hybrid functionals": [{"method": "B3LYP", "program": "our DFT code", "values": {"volume": 29.3, "a": 9.006, "c": 6.676}, "minus_measured": {"volume": 1.26, "a": 0.104, "c": 0.14}, "volume_above_measured_percent": 4.5, "magnetic_order": "none", "vCPU_hours": 6.1, "longest_run": "Our DFT code, B3LYP relaxation (16 atoms, 36 k-points, 4 steps): 6.9 min on 16 vCPUs (Intel Xeon)"}, {"method": "HSE06", "program": "our DFT code", "values": {"volume": 28.48, "a": 8.942, "c": 6.581}, "minus_measured": {"volume": 0.44, "a": 0.04, "c": 0.045}, "volume_above_measured_percent": 1.6, "magnetic_order": "none", "vCPU_hours": 4.5, "longest_run": "Our DFT code, HSE06 single point (16 atoms, 36 k-points, spin-polarised): 4.0 min on 16 vCPUs (Intel Xeon)"}, {"method": "HSE06", "program": "VASP 6.6.1", "values": {"volume": 28.47, "a": 8.941, "c": 6.578}, "minus_measured": {"volume": 0.43, "a": 0.039, "c": 0.042}, "volume_above_measured_percent": 1.5, "magnetic_order": "none"}, {"method": "HSE06+D3", "program": "our DFT code", "values": {"volume": 27.04, "a": 8.812, "c": 6.433}, "minus_measured": {"volume": -1.0, "a": -0.09, "c": -0.103}, "volume_above_measured_percent": -3.5, "magnetic_order": "none", "vCPU_hours": 5.9, "longest_run": "Our DFT code, HSE06+D3 relaxation (16 atoms, 36 k-points, 5 steps): 4.4 min on 16 vCPUs (AMD EPYC)"}, {"method": "HSEsol", "program": "our DFT code", "values": {"volume": 27.7, "a": 8.869, "c": 6.507}, "minus_measured": {"volume": -0.34, "a": -0.033, "c": -0.029}, "volume_above_measured_percent": -1.2, "magnetic_order": "none", "vCPU_hours": 4.6, "longest_run": "Our DFT code, HSEsol relaxation (16 atoms, 36 k-points, 5 steps): 4.5 min on 16 vCPUs (AMD EPYC)"}, {"method": "PBE0", "program": "our DFT code", "values": {"volume": 28.42, "a": 8.935, "c": 6.577}, "minus_measured": {"volume": 0.38, "a": 0.033, "c": 0.041}, "volume_above_measured_percent": 1.4, "magnetic_order": "none", "vCPU_hours": 9.4, "longest_run": "Our DFT code, PBE0 single point (16 atoms, 36 k-points, spin-polarised): 16 min on 16 vCPUs (Intel Xeon)"}, {"method": "r²SCAN0", "program": "our DFT code", "values": {"volume": 28.47, "a": 8.933, "c": 6.592}, "minus_measured": {"volume": 0.43, "a": 0.031, "c": 0.056}, "volume_above_measured_percent": 1.6, "magnetic_order": "none", "vCPU_hours": 6.6, "longest_run": "Our DFT code, r²SCAN0 single point (16 atoms, 36 k-points, spin-polarised): 5.7 min on 16 vCPUs (AMD EPYC)"}, {"method": "r²SCANh", "program": "our DFT code", "values": {"volume": 28.57, "a": 8.947, "c": 6.593}, "minus_measured": {"volume": 0.53, "a": 0.045, "c": 0.057}, "volume_above_measured_percent": 1.9, "magnetic_order": "none", "vCPU_hours": 6.1, "longest_run": "Our DFT code, r²SCANh relaxation (16 atoms, 36 k-points, 4 steps): 6.5 min on 16 vCPUs (AMD EPYC)"}]}, "without_a_value": [{"methods": ["AM05 in VASP"], "why": "Our set-up doesn't run it."}, {"methods": ["optB88-vdW in VASP"], "why": "Our set-up doesn't run it."}, {"methods": ["SCAN in VASP"], "why": "It gave no result. The electrons did not reach self-consistency."}, {"methods": ["revTPSS in VASP"], "why": "Our set-up doesn't run it."}, {"methods": ["r²SCAN-L in VASP"], "why": "Our set-up doesn't run it."}, {"methods": ["OFR2 in VASP"], "why": "Our set-up doesn't run it."}]}